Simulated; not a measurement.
{"formula": "CuI", "space_group": "F-43m", "property": "thermal conductivity of the lattice", "units": {"thermal conductivity of the lattice": "W/(m K)"}, "notes": ["Defects scatter too, so a real sample's value tends to lie below a perfect crystal's.", "The starting structure is a measured one from the Crystallography Open Database, with 2 atoms in the primitive cell.", "A method without structure_from relaxed the crystal itself. Its time sums all of its runs on this crystal, with any search of magnetic orders. A method with structure_from starts from that ground state, whose runs its time leaves out, and so does one with relaxed_again_from, which then relaxes the crystal by its own method. Runs on elements and free atoms, which many crystals share, are mostly left out too. Machines differ, so like runs' times can differ severalfold. K-points are counted before symmetry."], "measured": [{"quantity": "thermal conductivity of the lattice", "value": 1.68, "conditions": "at 300 K, on a bulk sample", "source": "quoted by Knoop et al., arXiv:2209.01139, 2022"}], "calculated": {"other methods": [{"method": "Slack's formula on r²SCAN's elastic constants, at 300 K", "program": "dft", "structure_from": "r²SCAN", "calculation": "Christoffel's equation for sound", "notes": ["This is Slack's formula, with a Grüneisen parameter that is only guessed from Poisson's ratio. No scattering of phonons was calculated, and it is often over twofold off."], "values": {"thermal conductivity of the lattice": 2.58}, "minus_measured": {"thermal conductivity of the lattice": 0.9}, "vCPU_hours": 0.027, "longest_run": "r²SCAN relaxation in a fixed cell for the elastic constants (2 atoms, 7×7×7 k-mesh, 3 steps): 12 s on 4 vCPUs (Intel Xeon)"}]}}